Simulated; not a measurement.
{"formula": "GaAs", "space_group": "F-43m", "property": "heat capacity and entropy", "units": {"heat capacity": "J/(K·mol of atoms)", "standard entropy": "J/(K·mol of atoms)"}, "notes": ["A measured heat capacity is at constant pressure, and so tends to lie above one at constant volume. It also includes any share of the spins and of the conduction electrons.", "A measured entropy includes any share of the spins and of the conduction electrons, and what expansion adds, which a value at a fixed volume leaves out.", "The starting structure is a measured one from the Crystallography Open Database, with 2 atoms in the primitive cell.", "A method without structure_from relaxed the crystal itself. Its time sums all of its runs on this crystal, with any search of magnetic orders. A method with structure_from starts from that ground state, whose runs its time leaves out, and so does one with relaxed_again_from, which then relaxes the crystal by its own method. Runs on elements and free atoms, which many crystals share, are mostly left out too. Machines differ, so like runs' times can differ severalfold. K-points are counted before symmetry."], "measured": [{"quantity": "heat capacity", "value": 23.4, "conditions": "at 300 K", "source": "quoted by Nath et al., arXiv:1603.06924, 2016"}, {"quantity": "standard entropy", "value": 32.05, "conditions": "at 298 K, by adiabatic calorimetry", "source": "Yamaguchi et al., Journal of the Japan Institute of Metals and Materials, 1996"}], "calculated": {"learned potentials": [{"method": "PET-MAD", "program": "the learned potential PET-MAD", "relaxed_again_from": "r²SCAN", "calculation": "harmonic phonons in a learned potential", "qualified_as": {"heat capacity": "harmonic, at constant volume, on a structure that the potential relaxed and DFT didn't, at 298 K", "standard entropy": "harmonic, on a structure that the potential relaxed and DFT didn't, at 298 K"}, "values": {"heat capacity": 23.3, "standard entropy": 33.1}, "minus_measured": {"heat capacity": -0.1, "standard entropy": 1.1}, "vCPU_hours": 0.024, "longest_run": "phonopy, phonon spectrum and thermal properties from given force constants (2 atoms): 2 s on 4 vCPUs (AMD EPYC)"}, {"method": "PET-MAD, quasi-harmonic to first order, at constant pressure, on a structure that the potential relaxed and DFT didn't, at 300 K", "program": "the learned potential PET-MAD", "relaxed_again_from": "r²SCAN", "calculation": "quasi-harmonic phonons in a learned potential", "values": {"heat capacity": 23.4}, "minus_measured": {"heat capacity": 0.0}, "vCPU_hours": 0.042, "longest_run": "The learned potential PET-MAD, relaxation, and quasi-harmonic phonons in supercells (2-atom unit cell): 25 s on 4 vCPUs (AMD EPYC)"}, {"method": "PET-OMAD", "program": "the learned potential PET-OMAD", "relaxed_again_from": "r²SCAN", "calculation": "harmonic phonons in a learned potential", "qualified_as": {"heat capacity": "harmonic, at constant volume, on a structure that the potential relaxed and DFT didn't, at 298 K", "standard entropy": "harmonic, on a structure that the potential relaxed and DFT didn't, at 298 K"}, "values": {"heat capacity": 23.3, "standard entropy": 34.0}, "minus_measured": {"heat capacity": -0.1, "standard entropy": 2.0}, "vCPU_hours": 0.019, "longest_run": "phonopy, phonon spectrum and thermal properties from given force constants (2 atoms): 2 s on 4 vCPUs (AMD EPYC)"}, {"method": "PET-OMAD, quasi-harmonic to first order, at constant pressure, on a structure that the potential relaxed and DFT didn't, at 300 K", "program": "the learned potential PET-OMAD", "relaxed_again_from": "r²SCAN", "calculation": "quasi-harmonic phonons in a learned potential", "values": {"heat capacity": 23.4}, "minus_measured": {"heat capacity": 0.0}, "vCPU_hours": 0.029, "longest_run": "The learned potential PET-OMAD, relaxation, and quasi-harmonic phonons in supercells (2-atom unit cell): 17 s on 4 vCPUs (AMD EPYC)"}, {"method": "PET-OMat", "program": "the learned potential PET-OMat", "relaxed_again_from": "r²SCAN", "calculation": "harmonic phonons in a learned potential", "qualified_as": {"heat capacity": "harmonic, at constant volume, on a structure that the potential relaxed and DFT didn't, at 298 K", "standard entropy": "harmonic, on a structure that the potential relaxed and DFT didn't, at 298 K"}, "values": {"heat capacity": 23.4, "standard entropy": 34.2}, "minus_measured": {"heat capacity": 0.0, "standard entropy": 2.2}, "vCPU_hours": 0.019, "longest_run": "phonopy, phonon spectrum and thermal properties from given force constants (2 atoms): 2 s on 4 vCPUs (AMD EPYC)"}, {"method": "PET-OMat, quasi-harmonic to first order, at constant pressure, on a structure that the potential relaxed and DFT didn't, at 300 K", "program": "the learned potential PET-OMat", "relaxed_again_from": "r²SCAN", "calculation": "quasi-harmonic phonons in a learned potential", "values": {"heat capacity": 23.5}, "minus_measured": {"heat capacity": 0.1}, "vCPU_hours": 0.036, "longest_run": "The learned potential PET-OMat, relaxation, and quasi-harmonic phonons in supercells (2-atom unit cell): 23 s on 4 vCPUs (AMD EPYC)"}], "GGAs": [{"method": "PBEsol", "program": "dft", "relaxed_again_from": "r²SCAN", "calculation": "harmonic phonons", "qualified_as": {"heat capacity": "harmonic, at constant volume, at 298 K, on the crystal relaxed again in that", "standard entropy": "harmonic, at 298 K, on the crystal relaxed again in that"}, "values": {"heat capacity": 23.2, "standard entropy": 33.1}, "minus_measured": {"heat capacity": -0.2, "standard entropy": 1.1}, "vCPU_hours": 0.9, "longest_run": "PBEsol single point (4 atoms, 864 k-points): 57 s on 4 vCPUs (Intel Xeon)"}, {"method": "PBEsol, quasi-harmonic to first order, at constant pressure, with the electrons' part, if any, at 300 K, on the crystal relaxed again in that", "program": "The DFT code; the learned potential PET-OMAD; the learned potential PET-MAD; the learned potential PET-OMat", "relaxed_again_from": "r²SCAN", "calculation": "quasi-harmonic phonons", "notes": ["Learned potentials only chose its wavevectors and screened its stability."], "values": {"heat capacity": 23.4}, "minus_measured": {"heat capacity": 0.0}, "vCPU_hours": 3.4, "longest_run": "PBEsol single point (12 atoms, 200 k-points): 67 s on 16 vCPUs (Intel Xeon)"}], "meta-GGAs": [{"method": "r²SCAN", "program": "dft", "structure_from": "r²SCAN", "calculation": "harmonic phonons", "qualified_as": {"heat capacity": "harmonic, at constant volume, at 298 K", "standard entropy": "harmonic, at 298 K"}, "values": {"heat capacity": 23.2, "standard entropy": 32.2}, "minus_measured": {"heat capacity": -0.2, "standard entropy": 0.2}, "vCPU_hours": 1.9, "longest_run": "r²SCAN single point (4 atoms, 864 k-points): 2.4 min on 4 vCPUs (Intel Xeon)"}, {"method": "r²SCAN, quasi-harmonic to first order, at constant pressure, with the electrons' part, if any, at 300 K", "program": "The DFT code; the learned potential PET-OMAD; the learned potential PET-MAD; the learned potential PET-OMat", "structure_from": "r²SCAN", "calculation": "quasi-harmonic phonons", "notes": ["Learned potentials only chose its wavevectors and screened its stability."], "values": {"heat capacity": 23.3}, "minus_measured": {"heat capacity": -0.1}, "vCPU_hours": 5.3, "longest_run": "r²SCAN single point (12 atoms, 200 k-points): 81 s on 16 vCPUs (Intel Xeon)"}]}}